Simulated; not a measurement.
{"formula": "PbHfO3", "space_group": "Pbam", "property": "cell", "units": {"volume": "Å³ per atom", "a": "Å", "b": "Å", "c": "Å"}, "notes": ["The measured volume is a single paper's, mostly at room temperature, and other papers' can differ from it by 1 or 2%.", "A calculated cell leaves out zero-point and thermal expansion, unless its method names them.", "The starting structure is a measured one from the Crystallography Open Database, with 40 atoms in the primitive cell.", "A method without structure_from relaxed the crystal itself. Its time sums all of its runs on this crystal, with any search of magnetic orders. A method with structure_from starts from that ground state, whose runs its time leaves out, and so does one with relaxed_again_from, which then relaxes the crystal by its own method. Runs on elements and free atoms, which many crystals share, are mostly left out too. Machines differ, so like runs' times can differ severalfold. K-points are counted before symmetry."], "measured": [{"quantity": "volume", "value": 13.97, "conditions": "at an unlisted temperature", "source": "Philosophical Magazine, Part A 79, 847, 1999; COD 1521291"}, {"quantity": "a", "value": 5.84, "conditions": "at an unlisted temperature", "source": "Philosophical Magazine, Part A 79, 847, 1999; COD 1521291"}, {"quantity": "b", "value": 11.706, "conditions": "at an unlisted temperature", "source": "Philosophical Magazine, Part A 79, 847, 1999; COD 1521291"}, {"quantity": "c", "value": 8.175, "conditions": "at an unlisted temperature", "source": "Philosophical Magazine, Part A 79, 847, 1999; COD 1521291"}], "calculated": {"the local density approximation": [{"method": "LDA", "program": "our DFT code", "values": {"volume": 13.52, "a": 5.775, "b": 11.605, "c": 8.07}, "minus_measured": {"volume": -0.45, "a": -0.065, "b": -0.101, "c": -0.105}, "volume_above_measured_percent": -3.2, "vCPU_hours": 0.69, "longest_run": "Our DFT code, LDA relaxation (40 atoms, 16 k-points, 7 steps): 90 s on 16 vCPUs (AMD EPYC)"}], "GGAs": [{"method": "AM05", "program": "VASP 6.6.1", "values": {"volume": 13.99, "a": 5.855, "b": 11.704, "c": 8.168}, "minus_measured": {"volume": 0.02, "a": 0.015, "b": -0.002, "c": -0.007}, "volume_above_measured_percent": 0.2}, {"method": "BLYP", "program": "our DFT code", "values": {"volume": 14.95, "a": 6.004, "b": 11.927, "c": 8.35}, "minus_measured": {"volume": 0.98, "a": 0.164, "b": 0.221, "c": 0.175}, "volume_above_measured_percent": 7.0, "vCPU_hours": 0.66, "longest_run": "Our DFT code, BLYP single point (40 atoms, 16 k-points, spin-polarised): 69 s on 4 vCPUs (AMD EPYC)"}, {"method": "PBE", "program": "our DFT code", "values": {"volume": 14.46, "a": 5.926, "b": 11.818, "c": 8.26}, "minus_measured": {"volume": 0.49, "a": 0.086, "b": 0.112, "c": 0.085}, "volume_above_measured_percent": 3.5, "vCPU_hours": 0.77, "longest_run": "Our DFT code, PBE single point (40 atoms, 16 k-points, spin-polarised): 74 s on 4 vCPUs (AMD EPYC)"}, {"method": "PBEsol", "program": "our DFT code", "values": {"volume": 13.92, "a": 5.84, "b": 11.696, "c": 8.153}, "minus_measured": {"volume": -0.05, "a": 0.0, "b": -0.01, "c": -0.022}, "volume_above_measured_percent": -0.4, "vCPU_hours": 0.64, "longest_run": "Our DFT code, PBEsol single point (40 atoms, 16 k-points, spin-polarised): 76 s on 4 vCPUs (AMD EPYC)"}, {"method": "revPBE", "program": "our DFT code", "values": {"volume": 14.78, "a": 5.98, "b": 11.885, "c": 8.317}, "minus_measured": {"volume": 0.81, "a": 0.14, "b": 0.179, "c": 0.142}, "volume_above_measured_percent": 5.8, "vCPU_hours": 0.58, "longest_run": "Our DFT code, revPBE single point (40 atoms, 16 k-points, spin-polarised): 76 s on 4 vCPUs (AMD EPYC)"}, {"method": "RPBE", "program": "our DFT code", "values": {"volume": 14.9, "a": 6.001, "b": 11.911, "c": 8.338}, "minus_measured": {"volume": 0.93, "a": 0.161, "b": 0.205, "c": 0.163}, "volume_above_measured_percent": 6.6, "vCPU_hours": 0.8, "longest_run": "Our DFT code, RPBE relaxation (40 atoms, 16 k-points, 8 steps): 94 s on 16 vCPUs (AMD EPYC)"}, {"method": "PBEsol, at 300 K with vibrations, on the crystal relaxed again in that", "program": "Our DFT code; the learned potential PET-OMAD; the learned potential PET-MAD; the learned potential PET-OMat", "relaxed_again_from": "r²SCAN", "calculation": "quasi-harmonic phonons", "notes": ["Learned potentials only chose its wavevectors and screened its stability."], "caution": "Some of these results are doubtful; see the notes after them.", "values": {"volume": 14.01}, "details": {"volume": "and 13.92 without them"}, "minus_measured": {"volume": 0.04}, "vCPU_hours": 50, "longest_run": "Our DFT code, PBEsol single point (80 atoms, 18 k-points): 4.8 min on 16 vCPUs (Intel Xeon)", "notes_on_the_results": {"notes": ["In DFT the crystal is stable at the wavevectors that were calculated, near the volume that zero-point motion gives it. It is stable throughout the zone in the learned potentials PET-OMAD and PET-OMat, on structures that the potentials relaxed and DFT didn't. But in the learned potential PET-MAD, which relaxes the structure in place of DFT, the crystal has an imaginary mode of 35i cm⁻¹ at rest or under a slight strain."]}}], "GGAs with dispersion forces": [{"method": "BEEF-vdW", "program": "VASP 6.6.1", "values": {"volume": 14.53, "a": 5.923, "b": 11.84, "c": 8.286}, "minus_measured": {"volume": 0.56, "a": 0.083, "b": 0.134, "c": 0.111}, "volume_above_measured_percent": 4.0}, {"method": "optB86b-vdW", "program": "VASP 6.6.1", "values": {"volume": 14.09, "a": 5.854, "b": 11.749, "c": 8.196}, "minus_measured": {"volume": 0.12, "a": 0.014, "b": 0.043, "c": 0.021}, "volume_above_measured_percent": 0.9}, {"method": "optB88-vdW", "program": "VASP 6.6.1", "values": {"volume": 14.23, "a": 5.873, "b": 11.779, "c": 8.226}, "minus_measured": {"volume": 0.26, "a": 0.033, "b": 0.073, "c": 0.051}, "volume_above_measured_percent": 1.8}, {"method": "PBE+D3", "program": "our DFT code", "values": {"volume": 14.15, "a": 5.866, "b": 11.761, "c": 8.203}, "minus_measured": {"volume": 0.18, "a": 0.026, "b": 0.055, "c": 0.028}, "volume_above_measured_percent": 1.3, "vCPU_hours": 0.59, "longest_run": "Our DFT code, PBE+D3 single point (40 atoms, 16 k-points, spin-polarised): 86 s on 4 vCPUs (AMD EPYC)"}, {"method": "rev-vdW-DF2", "program": "VASP 6.6.1", "values": {"volume": 14.14, "a": 5.862, "b": 11.758, "c": 8.205}, "minus_measured": {"volume": 0.17, "a": 0.022, "b": 0.052, "c": 0.03}, "volume_above_measured_percent": 1.2}, {"method": "revPBE+D3", "program": "our DFT code", "values": {"volume": 14.16, "a": 5.863, "b": 11.772, "c": 8.205}, "minus_measured": {"volume": 0.19, "a": 0.023, "b": 0.066, "c": 0.03}, "volume_above_measured_percent": 1.3, "vCPU_hours": 1.0, "longest_run": "Our DFT code, revPBE+D3 relaxation (40 atoms, 16 k-points, 8 steps): 2.2 min on 16 vCPUs (Intel Xeon)"}, {"method": "rVV10", "program": "VASP 6.6.1", "values": {"volume": 14.49, "a": 5.906, "b": 11.853, "c": 8.278}, "minus_measured": {"volume": 0.52, "a": 0.066, "b": 0.147, "c": 0.103}, "volume_above_measured_percent": 3.7}, {"method": "vdW-DF-cx", "program": "VASP 6.6.1", "values": {"volume": 13.95, "a": 5.832, "b": 11.718, "c": 8.166}, "minus_measured": {"volume": -0.02, "a": -0.008, "b": 0.012, "c": -0.009}, "volume_above_measured_percent": -0.2}, {"method": "vdW-DF2", "program": "VASP 6.6.1", "values": {"volume": 15.06, "a": 5.993, "b": 11.979, "c": 8.392}, "minus_measured": {"volume": 1.09, "a": 0.153, "b": 0.273, "c": 0.217}, "volume_above_measured_percent": 7.8}, {"method": "vdW-DF3-opt2", "program": "VASP 6.6.1", "values": {"volume": 14.08, "a": 5.852, "b": 11.744, "c": 8.194}, "minus_measured": {"volume": 0.11, "a": 0.012, "b": 0.038, "c": 0.019}, "volume_above_measured_percent": 0.8}], "meta-GGAs": [{"method": "LAK", "program": "VASP 6.6.1", "values": {"volume": 14.49, "a": 5.924, "b": 11.824, "c": 8.276}, "minus_measured": {"volume": 0.52, "a": 0.084, "b": 0.118, "c": 0.101}, "volume_above_measured_percent": 3.7}, {"method": "MS2", "program": "VASP 6.6.1", "values": {"volume": 13.92, "a": 5.839, "b": 11.692, "c": 8.155}, "minus_measured": {"volume": -0.05, "a": -0.001, "b": -0.014, "c": -0.02}, "volume_above_measured_percent": -0.4}, {"method": "revTPSS", "program": "VASP 6.6.1", "values": {"volume": 14.08, "a": 5.857, "b": 11.742, "c": 8.189}, "minus_measured": {"volume": 0.11, "a": 0.017, "b": 0.036, "c": 0.014}, "volume_above_measured_percent": 0.8}, {"method": "r²SCAN", "program": "our DFT code", "values": {"volume": 14.1, "a": 5.87, "b": 11.734, "c": 8.187}, "minus_measured": {"volume": 0.13, "a": 0.03, "b": 0.028, "c": 0.012}, "volume_above_measured_percent": 0.9, "vCPU_hours": 1.2, "longest_run": "Our DFT code, r²SCAN relaxation (40 atoms, 16 k-points, 7 steps): 2.0 min on 16 vCPUs (Intel Xeon)"}, {"method": "r²SCAN", "program": "VASP 6.6.1", "values": {"volume": 14.07, "a": 5.861, "b": 11.726, "c": 8.186}, "minus_measured": {"volume": 0.1, "a": 0.021, "b": 0.02, "c": 0.011}, "volume_above_measured_percent": 0.7}, {"method": "r²SCAN+D3", "program": "our DFT code", "values": {"volume": 13.96, "a": 5.844, "b": 11.708, "c": 8.16}, "minus_measured": {"volume": -0.01, "a": 0.004, "b": 0.002, "c": -0.015}, "volume_above_measured_percent": -0.1, "vCPU_hours": 0.85, "longest_run": "Our DFT code, r²SCAN+D3 single point (40 atoms, 16 k-points, spin-polarised): 1.8 min on 4 vCPUs (AMD EPYC)"}, {"method": "r²SCAN+D4", "program": "our DFT code", "values": {"volume": 14.0, "a": 5.852, "b": 11.714, "c": 8.171}, "minus_measured": {"volume": 0.03, "a": 0.012, "b": 0.008, "c": -0.004}, "volume_above_measured_percent": 0.2, "vCPU_hours": 0.95, "longest_run": "Our DFT code, r²SCAN+D4 single point (40 atoms, 16 k-points, spin-polarised): 3.3 min on 4 vCPUs (Intel Xeon)"}, {"method": "r²SCAN+rVV10", "program": "our DFT code", "values": {"volume": 13.93, "a": 5.837, "b": 11.704, "c": 8.156}, "minus_measured": {"volume": -0.04, "a": -0.003, "b": -0.002, "c": -0.019}, "volume_above_measured_percent": -0.3, "vCPU_hours": 1.7, "longest_run": "Our DFT code, r²SCAN+rVV10 relaxation (40 atoms, 16 k-points, 7 steps): 2.1 min on 16 vCPUs (Intel Xeon)"}, {"method": "SCAN", "program": "VASP 6.6.1", "values": {"volume": 13.94, "a": 5.844, "b": 11.693, "c": 8.162}, "minus_measured": {"volume": -0.03, "a": 0.004, "b": -0.013, "c": -0.013}, "volume_above_measured_percent": -0.2}, {"method": "r²SCAN, at 300 K with vibrations", "program": "Our DFT code; the learned potential PET-OMAD; the learned potential PET-MAD; the learned potential PET-OMat", "structure_from": "r²SCAN", "calculation": "quasi-harmonic phonons", "notes": ["Learned potentials only chose its wavevectors and screened its stability."], "caution": "Some of these results are doubtful; see the notes after them.", "values": {"volume": 14.2}, "details": {"volume": "and 14.10 without them"}, "minus_measured": {"volume": 0.23}, "vCPU_hours": 79, "longest_run": "Our DFT code, r²SCAN single point (80 atoms, 18 k-points): 5.2 min on 16 vCPUs (Intel Xeon)", "notes_on_the_results": {"notes": ["In DFT the crystal is stable at the wavevectors that were calculated, near the volume that zero-point motion gives it. It is stable throughout the zone in the learned potentials PET-OMAD and PET-OMat, on structures that the potentials relaxed and DFT didn't. But in the learned potential PET-MAD, which relaxes the structure in place of DFT, the crystal has an imaginary mode of 35i cm⁻¹ at rest or under a slight strain."]}}], "hybrid functionals": [{"method": "B3LYP", "program": "our DFT code", "values": {"volume": 14.57, "a": 5.951, "b": 11.834, "c": 8.274}, "minus_measured": {"volume": 0.6, "a": 0.111, "b": 0.128, "c": 0.099}, "volume_above_measured_percent": 4.3, "vCPU_hours": 11, "longest_run": "Our DFT code, B3LYP relaxation (40 atoms, 8 k-points, 8 steps): 29 min on 16 vCPUs (Intel Xeon)"}, {"method": "HSE06", "program": "our DFT code", "values": {"volume": 14.15, "a": 5.885, "b": 11.737, "c": 8.194}, "minus_measured": {"volume": 0.18, "a": 0.045, "b": 0.031, "c": 0.019}, "volume_above_measured_percent": 1.3, "vCPU_hours": 7.8, "longest_run": "Our DFT code, HSE06 relaxation (40 atoms, 8 k-points, 7 steps): 17 min on 16 vCPUs (AMD EPYC)"}, {"method": "HSE06+D3", "program": "our DFT code", "values": {"volume": 13.75, "a": 5.809, "b": 11.663, "c": 8.121}, "minus_measured": {"volume": -0.22, "a": -0.031, "b": -0.043, "c": -0.054}, "volume_above_measured_percent": -1.6, "vCPU_hours": 6.7, "longest_run": "Our DFT code, HSE06+D3 relaxation (40 atoms, 8 k-points, 6 steps): 15 min on 16 vCPUs (Intel Xeon)"}, {"method": "HSEsol", "program": "our DFT code", "values": {"volume": 13.77, "a": 5.822, "b": 11.653, "c": 8.12}, "minus_measured": {"volume": -0.2, "a": -0.018, "b": -0.053, "c": -0.055}, "volume_above_measured_percent": -1.4, "vCPU_hours": 5.2, "longest_run": "Our DFT code, HSEsol relaxation (40 atoms, 8 k-points, 8 steps): 11 min on 16 vCPUs (AMD EPYC)"}, {"method": "PBE0", "program": "our DFT code", "values": {"volume": 14.14, "a": 5.883, "b": 11.737, "c": 8.193}, "minus_measured": {"volume": 0.17, "a": 0.043, "b": 0.031, "c": 0.018}, "volume_above_measured_percent": 1.2, "vCPU_hours": 6.7, "longest_run": "Our DFT code, PBE0 relaxation (40 atoms, 8 k-points, 7 steps): 17 min on 16 vCPUs (AMD EPYC)"}, {"method": "r²SCAN0", "program": "our DFT code", "values": {"volume": 13.96, "a": 5.853, "b": 11.697, "c": 8.156}, "minus_measured": {"volume": -0.01, "a": 0.013, "b": -0.009, "c": -0.019}, "volume_above_measured_percent": -0.1, "vCPU_hours": 5.6, "longest_run": "Our DFT code, r²SCAN0 relaxation (40 atoms, 8 k-points, 7 steps): 13 min on 16 vCPUs (AMD EPYC)"}, {"method": "r²SCANh", "program": "our DFT code", "values": {"volume": 14.04, "a": 5.863, "b": 11.719, "c": 8.174}, "minus_measured": {"volume": 0.07, "a": 0.023, "b": 0.013, "c": -0.001}, "volume_above_measured_percent": 0.5, "vCPU_hours": 6.0, "longest_run": "Our DFT code, r²SCANh relaxation (40 atoms, 8 k-points, 7 steps): 16 min on 16 vCPUs (Intel Xeon)"}]}, "without_a_value": [{"methods": ["OFR2 in VASP"], "why": "Our set-up doesn't run it."}, {"methods": ["AFQMC on the volume, on r²SCAN in our DFT code"], "why": "Our set-up doesn't run it: AFQMC isn't set up for Hf, for want of an atomic dataset with which its Hartree–Fock and RPA parts are known to be sound."}]}